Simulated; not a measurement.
{"formula": "LiMgVO4", "space_group": "Cmcm", "property": "permittivity and refractive index", "units": {}, "notes": ["A static permittivity can change greatly with temperature where a phonon is soft.", "The starting structure is a measured one from the Crystallography Open Database, with 14 atoms in the primitive cell.", "The ground states with a U are in PBE+U (U = 2.4 eV on V).", "A method without structure_from relaxed the crystal itself. Its time sums all of its runs on this crystal, with any search of magnetic orders. A method with structure_from starts from that ground state, whose runs its time leaves out, and so does one with relaxed_again_from, which then relaxes the crystal by its own method. Runs on elements and free atoms, which many crystals share, are mostly left out too. Machines differ, so like runs' times can differ severalfold. K-points are counted before symmetry."], "notes_on_several_methods": [{"methods": ["B3LYP", "HSE06", "HSE06+D3", "HSEsol", "PBE0", "r²SCAN0", "r²SCANh"], "note": "The force constants come from a coarser k-mesh than usual, and are corrected by the change that r²SCAN shows between the two."}], "measured": [{"quantity": "static permittivity", "value": 9.1, "conditions": "by microwave dielectric measurement, on a dense ceramic", "source": "Li et al., Ceramics International, 2015"}], "calculated": {"the local density approximation": [{"method": "LDA", "program": "our DFT code", "structure_from": "LDA", "calculation": "the dielectric response", "values": {"static permittivity": 8.87}, "details": {"static permittivity": "a mean over directions, with 11.3 along a, 8.23 along b and 7.06 along c of the calculated Cmcm cell"}, "minus_measured": {"static permittivity": -0.23}, "vCPU_hours": 0.11, "longest_run": "Our DFT code, LDA DFPT Γ-point phonons, permittivity and Born charges with their ground state (14 atoms, 60 k-points, further k-points of its own for the field's response): 25 s on 16 vCPUs (AMD EPYC)"}], "GGAs": [{"method": "BLYP", "program": "our DFT code", "structure_from": "BLYP", "calculation": "the dielectric response", "values": {"static permittivity": 10.0}, "details": {"static permittivity": "a mean over directions, with 13 along a, 9.1 along b and 8.02 along c of the calculated Cmcm cell"}, "minus_measured": {"static permittivity": 0.9}, "vCPU_hours": 0.053, "longest_run": "Our DFT code, BLYP DFPT Γ-point phonons, permittivity and Born charges with their ground state (14 atoms, 60 k-points, further k-points of its own for the field's response): 12 s on 16 vCPUs (AMD EPYC)"}, {"method": "PBE", "program": "our DFT code", "structure_from": "PBE", "calculation": "the dielectric response", "values": {"static permittivity": 9.76}, "details": {"static permittivity": "a mean over directions, with 12.6 along a, 8.89 along b and 7.76 along c of the calculated Cmcm cell"}, "minus_measured": {"static permittivity": 0.66}, "vCPU_hours": 0.4, "longest_run": "Our DFT code, PBE DFPT Γ-point phonons, permittivity and Born charges with their ground state (14 atoms, 60 k-points): 89 s on 16 vCPUs (AMD EPYC)"}, {"method": "PBEsol", "program": "our DFT code", "structure_from": "PBEsol", "calculation": "the dielectric response", "values": {"static permittivity": 9.38}, "details": {"static permittivity": "a mean over directions, with 12.2 along a, 8.59 along b and 7.38 along c of the calculated Cmcm cell"}, "minus_measured": {"static permittivity": 0.28}, "vCPU_hours": 0.12, "longest_run": "Our DFT code, PBEsol DFPT Γ-point phonons, permittivity and Born charges with their ground state (14 atoms, 60 k-points, further k-points of its own for the field's response): 26 s on 16 vCPUs (AMD EPYC)"}, {"method": "revPBE", "program": "our DFT code", "structure_from": "revPBE", "calculation": "the dielectric response", "values": {"static permittivity": 10.4}, "details": {"static permittivity": "a mean over directions, with 13.6 along a, 9.28 along b and 8.18 along c of the calculated Cmcm cell"}, "minus_measured": {"static permittivity": 1.3}, "vCPU_hours": 0.062, "longest_run": "Our DFT code, revPBE DFPT Γ-point phonons, permittivity and Born charges with their ground state (14 atoms, 60 k-points, further k-points of its own for the field's response): 14 s on 16 vCPUs (AMD EPYC)"}, {"method": "RPBE", "program": "our DFT code", "structure_from": "RPBE", "calculation": "the dielectric response", "values": {"static permittivity": 10.5}, "details": {"static permittivity": "a mean over directions, with 13.8 along a, 9.34 along b and 8.3 along c of the calculated Cmcm cell"}, "minus_measured": {"static permittivity": 1.4}, "vCPU_hours": 0.062, "longest_run": "Our DFT code, RPBE DFPT Γ-point phonons, permittivity and Born charges with their ground state (14 atoms, 60 k-points, further k-points of its own for the field's response): 14 s on 16 vCPUs (AMD EPYC)"}], "GGAs with dispersion forces": [{"method": "PBE+D3", "program": "our DFT code", "structure_from": "PBE+D3", "calculation": "the dielectric response", "values": {"static permittivity": 9.19}, "details": {"static permittivity": "a mean over directions, with 11.8 along a, 8.46 along b and 7.28 along c of the calculated Cmcm cell"}, "minus_measured": {"static permittivity": 0.09}, "vCPU_hours": 0.14, "longest_run": "Our DFT code, PBE+D3 DFPT Γ-point phonons, permittivity and Born charges with their ground state (14 atoms, 60 k-points): 32 s on 16 vCPUs (AMD EPYC)"}, {"method": "revPBE+D3", "program": "our DFT code", "structure_from": "revPBE+D3", "calculation": "the dielectric response", "values": {"static permittivity": 9.1}, "details": {"static permittivity": "a mean over directions, with 11.8 along a, 8.33 along b and 7.14 along c of the calculated Cmcm cell"}, "minus_measured": {"static permittivity": 0.0}, "vCPU_hours": 0.049, "longest_run": "Our DFT code, revPBE+D3 DFPT Γ-point phonons, permittivity and Born charges with their ground state (14 atoms, 60 k-points, further k-points of its own for the field's response): 11 s on 16 vCPUs (AMD EPYC)"}], "meta-GGAs": [{"method": "r²SCAN", "program": "our DFT code", "structure_from": "r²SCAN", "calculation": "the dielectric response", "values": {"static permittivity": 8.92}, "details": {"static permittivity": "a mean over directions, with 11.5 along a, 8.17 along b and 7.06 along c of the calculated Cmcm cell"}, "minus_measured": {"static permittivity": -0.18}, "vCPU_hours": 0.18, "longest_run": "Our DFT code, r²SCAN DFPT Γ-point phonons, permittivity and Born charges with their ground state (14 atoms, 60 k-points, further k-points of its own for the field's response): 40 s on 16 vCPUs (AMD EPYC)"}, {"method": "r²SCAN", "program": "VASP 6.6.1", "structure_from": "r²SCAN", "calculation": "the dielectric response", "notes": ["VASP calculated the response to a field from finite fields, and the vibrations at Γ from displacements in r²SCAN, for the crystal as our DFT code relaxed it."], "values": {"static permittivity": 8.81}, "details": {"static permittivity": "a mean over directions, with 11.5 along a, 7.99 along b and 6.91 along c of the calculated Cmcm cell"}, "minus_measured": {"static permittivity": -0.29}}, {"method": "r²SCAN+D3", "program": "our DFT code", "structure_from": "r²SCAN+D3", "calculation": "the dielectric response", "values": {"static permittivity": 8.71}, "details": {"static permittivity": "a mean over directions, with 11.3 along a, 8 along b and 6.88 along c of the calculated Cmcm cell"}, "minus_measured": {"static permittivity": -0.39}, "vCPU_hours": 0.053, "longest_run": "Our DFT code, r²SCAN+D3 DFPT Γ-point phonons, permittivity and Born charges with their ground state (14 atoms, 60 k-points, further k-points of its own for the field's response): 12 s on 16 vCPUs (AMD EPYC)"}, {"method": "r²SCAN+D4", "program": "our DFT code", "structure_from": "r²SCAN+D4", "calculation": "the dielectric response", "values": {"static permittivity": 8.81}, "details": {"static permittivity": "a mean over directions, with 11.4 along a, 8.08 along b and 6.96 along c of the calculated Cmcm cell"}, "minus_measured": {"static permittivity": -0.29}, "vCPU_hours": 0.15, "longest_run": "Our DFT code, r²SCAN+D4 finite-difference Γ-point phonons with their ground state (14 atoms, 60 k-points): 29 s on 16 vCPUs (AMD EPYC)"}, {"method": "r²SCAN+rVV10", "program": "our DFT code", "structure_from": "r²SCAN+rVV10", "calculation": "the dielectric response", "values": {"static permittivity": 8.76}, "details": {"static permittivity": "a mean over directions, with 11.3 along a, 8.03 along b and 6.9 along c of the calculated Cmcm cell"}, "minus_measured": {"static permittivity": -0.34}, "vCPU_hours": 0.32, "longest_run": "Our DFT code, r²SCAN+rVV10 finite-difference Γ-point phonons with their ground state (14 atoms, 60 k-points): 63 s on 16 vCPUs (AMD EPYC)"}], "functionals with a Hubbard U": [{"method": "PBE+U", "program": "our DFT code", "structure_from": "PBE+U", "calculation": "the dielectric response", "values": {"static permittivity": 9.85}, "details": {"static permittivity": "a mean over directions, with 12.8 along a, 8.98 along b and 7.8 along c of the calculated Cmcm cell"}, "minus_measured": {"static permittivity": 0.75}, "vCPU_hours": 0.36, "longest_run": "Our DFT code, PBE+U DFPT Γ-point phonons, permittivity and Born charges with their ground state (14 atoms, 60 k-points): 81 s on 16 vCPUs (Intel Xeon)"}], "hybrid functionals": [{"method": "B3LYP", "program": "our DFT code", "structure_from": "B3LYP", "calculation": "the dielectric response", "values": {"static permittivity": 9.43}, "details": {"static permittivity": "a mean over directions, with 12.1 along a, 8.61 along b and 7.6 along c of the calculated Cmcm cell"}, "minus_measured": {"static permittivity": 0.33}, "vCPU_hours": 2.9, "longest_run": "Our DFT code, B3LYP DFPT Γ-point phonons with their ground state (14 atoms, 36 k-points): 8.7 min on 16 vCPUs (AMD EPYC)"}, {"method": "HSE06", "program": "our DFT code", "structure_from": "HSE06", "calculation": "the dielectric response", "values": {"static permittivity": 9.25}, "details": {"static permittivity": "a mean over directions, with 11.9 along a, 8.45 along b and 7.37 along c of the calculated Cmcm cell"}, "minus_measured": {"static permittivity": 0.15}, "vCPU_hours": 1.1, "longest_run": "Our DFT code, HSE06 DFPT Γ-point phonons with their ground state (14 atoms, 36 k-points): 2.2 min on 16 vCPUs (AMD EPYC)"}, {"method": "HSE06+D3", "program": "our DFT code", "structure_from": "HSE06+D3", "calculation": "the dielectric response", "values": {"static permittivity": 8.71}, "details": {"static permittivity": "a mean over directions, with 11.2 along a, 8 along b and 6.9 along c of the calculated Cmcm cell"}, "minus_measured": {"static permittivity": -0.39}, "vCPU_hours": 1.3, "longest_run": "Our DFT code, HSE06+D3 DFPT Γ-point phonons with their ground state (14 atoms, 36 k-points): 2.7 min on 16 vCPUs (AMD EPYC)"}, {"method": "HSEsol", "program": "our DFT code", "structure_from": "HSEsol", "calculation": "the dielectric response", "values": {"static permittivity": 8.94}, "details": {"static permittivity": "a mean over directions, with 11.5 along a, 8.19 along b and 7.09 along c of the calculated Cmcm cell"}, "minus_measured": {"static permittivity": -0.16}, "vCPU_hours": 2.3, "longest_run": "Our DFT code, HSEsol DFPT Γ-point phonons with their ground state (14 atoms, 36 k-points): 6.0 min on 16 vCPUs (AMD EPYC)"}, {"method": "PBE0", "program": "our DFT code", "structure_from": "PBE0", "calculation": "the dielectric response", "values": {"static permittivity": 9.23}, "details": {"static permittivity": "a mean over directions, with 11.9 along a, 8.43 along b and 7.34 along c of the calculated Cmcm cell"}, "minus_measured": {"static permittivity": 0.13}, "vCPU_hours": 5.5, "longest_run": "Our DFT code, PBE0 DFPT Γ-point phonons with their ground state (14 atoms, 36 k-points): 18 min on 16 vCPUs (AMD EPYC)"}, {"method": "r²SCAN0", "program": "our DFT code", "structure_from": "r²SCAN0", "calculation": "the dielectric response", "values": {"static permittivity": 8.72}, "details": {"static permittivity": "a mean over directions, with 11.3 along a, 7.99 along b and 6.92 along c of the calculated Cmcm cell"}, "minus_measured": {"static permittivity": -0.38}, "vCPU_hours": 2.5, "longest_run": "Our DFT code, r²SCAN0 DFPT Γ-point phonons with their ground state (14 atoms, 36 k-points): 7.4 min on 16 vCPUs (AMD EPYC)"}, {"method": "r²SCANh", "program": "our DFT code", "structure_from": "r²SCANh", "calculation": "the dielectric response", "values": {"static permittivity": 8.82}, "details": {"static permittivity": "a mean over directions, with 11.4 along a, 8.08 along b and 6.99 along c of the calculated Cmcm cell"}, "minus_measured": {"static permittivity": -0.28}, "vCPU_hours": 3.2, "longest_run": "Our DFT code, r²SCANh DFPT Γ-point phonons with their ground state (14 atoms, 36 k-points): 6.3 min on 16 vCPUs (AMD EPYC)"}]}}